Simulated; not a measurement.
{"formula": "Mo5Si3", "space_group": "I4/mcm", "property": "cell", "units": {"volume": "Å³ per atom", "a": "Å", "c": "Å"}, "notes": ["The measured volume is a single paper's, mostly at room temperature, and other papers' can differ from it by 1 or 2%.", "A calculated cell leaves out zero-point and thermal expansion, unless its method names them.", "The starting structure is a measured one from the Crystallography Open Database, with 16 atoms in the primitive cell.", "Each ground state has the lowest of a few collinear magnetic orders, which needn't be the real crystal's.", "A method without structure_from relaxed the crystal itself. Its time sums all of its runs on this crystal, with any search of magnetic orders. A method with structure_from starts from that ground state, whose runs its time leaves out, and so does one with relaxed_again_from, which then relaxes the crystal by its own method. Runs on elements and free atoms, which many crystals share, are mostly left out too. Machines differ, so like runs' times can differ severalfold. K-points are counted before symmetry."], "measured": [{"quantity": "volume", "value": 14.17, "conditions": "at an unlisted temperature", "source": "Acta Chemica Scandinavica 9, 1107, 1955; COD 1537674"}, {"quantity": "a", "value": 9.62, "conditions": "at an unlisted temperature", "source": "Acta Chemica Scandinavica 9, 1107, 1955; COD 1537674"}, {"quantity": "c", "value": 4.9, "conditions": "at an unlisted temperature", "source": "Acta Chemica Scandinavica 9, 1107, 1955; COD 1537674"}], "calculated": {"learned potentials": [{"method": "MACE-MPA-0 (a learned potential that was trained on PBE), at its own relaxed structure and not DFT's", "program": "UPET 0.3.1; MACE 0.3.16; ASE 3.30", "calculation": "a look by learned potentials", "values": {"volume": 14.26}, "minus_measured": {"volume": 0.09}, "vCPU_hours": 0.41, "longest_run": "The learned potentials MACE-MPA-0, PET-MAD, PET-OMat and PET-OMATPES, relaxation in each (12 atoms): 44 s on 4 vCPUs (Intel Xeon)", "time_is_shared_with": ["PET-MAD", "PET-OMATPES", "PET-OMat"]}, {"method": "PET-MAD (a learned potential that was trained on r²SCAN), at its own relaxed structure and not DFT's", "program": "UPET 0.3.1; MACE 0.3.16; ASE 3.30", "calculation": "a look by learned potentials", "values": {"volume": 14.27}, "minus_measured": {"volume": 0.1}, "vCPU_hours": 0.41, "longest_run": "The learned potentials MACE-MPA-0, PET-MAD, PET-OMat and PET-OMATPES, relaxation in each (12 atoms): 44 s on 4 vCPUs (Intel Xeon)", "time_is_shared_with": ["PET-OMATPES", "PET-OMat", "MACE-MPA-0"]}, {"method": "PET-OMat (a learned potential that was trained on PBE), at its own relaxed structure and not DFT's", "program": "UPET 0.3.1; MACE 0.3.16; ASE 3.30", "calculation": "a look by learned potentials", "values": {"volume": 14.39}, "minus_measured": {"volume": 0.22}, "vCPU_hours": 0.41, "longest_run": "The learned potentials MACE-MPA-0, PET-MAD, PET-OMat and PET-OMATPES, relaxation in each (12 atoms): 44 s on 4 vCPUs (Intel Xeon)", "time_is_shared_with": ["PET-MAD", "PET-OMATPES", "MACE-MPA-0"]}, {"method": "PET-OMATPES (a learned potential that was trained on r²SCAN), at its own relaxed structure and not DFT's", "program": "UPET 0.3.1; MACE 0.3.16; ASE 3.30", "calculation": "a look by learned potentials", "values": {"volume": 14.24}, "minus_measured": {"volume": 0.07}, "vCPU_hours": 0.41, "longest_run": "The learned potentials MACE-MPA-0, PET-MAD, PET-OMat and PET-OMATPES, relaxation in each (12 atoms): 44 s on 4 vCPUs (Intel Xeon)", "time_is_shared_with": ["PET-MAD", "PET-OMat", "MACE-MPA-0"]}], "the local density approximation": [{"method": "LDA", "program": "our DFT code", "values": {"volume": 13.81, "a": 9.555, "c": 4.839}, "minus_measured": {"volume": -0.36, "a": -0.065, "c": -0.061}, "volume_above_measured_percent": -2.6, "magnetic_order": "none", "vCPU_hours": 0.11, "longest_run": "Our DFT code, LDA relaxation (16 atoms, 160 k-points, 5 steps): 18 s on 4 vCPUs (AMD EPYC)"}], "GGAs": [{"method": "AM05", "program": "VASP 6.6.1", "values": {"volume": 13.97, "a": 9.593, "c": 4.859}, "minus_measured": {"volume": -0.2, "a": -0.027, "c": -0.041}, "volume_above_measured_percent": -1.4, "magnetic_order": "none"}, {"method": "BLYP", "program": "our DFT code", "values": {"volume": 15.01, "a": 9.803, "c": 4.999}, "minus_measured": {"volume": 0.84, "a": 0.183, "c": 0.099}, "volume_above_measured_percent": 5.9, "magnetic_order": "none", "vCPU_hours": 0.14, "longest_run": "Our DFT code, BLYP relaxation (16 atoms, 160 k-points, 5 steps): 20 s on 4 vCPUs (AMD EPYC)"}, {"method": "PBE", "program": "VASP 6.6.1", "values": {"volume": 14.42, "a": 9.687, "c": 4.916}, "minus_measured": {"volume": 0.25, "a": 0.067, "c": 0.016}, "volume_above_measured_percent": 1.7, "magnetic_order": "none"}, {"method": "PBE", "program": "our DFT code", "values": {"volume": 14.41, "a": 9.681, "c": 4.92}, "minus_measured": {"volume": 0.24, "a": 0.061, "c": 0.02}, "volume_above_measured_percent": 1.7, "magnetic_order": "none", "vCPU_hours": 0.18, "longest_run": "Our DFT code, PBE relaxation (16 atoms, 160 k-points, 5 steps): 18 s on 4 vCPUs (AMD EPYC)"}, {"method": "PBEsol", "program": "our DFT code", "values": {"volume": 14.04, "a": 9.603, "c": 4.872}, "minus_measured": {"volume": -0.13, "a": -0.017, "c": -0.028}, "volume_above_measured_percent": -0.9, "magnetic_order": "none", "vCPU_hours": 0.16, "longest_run": "Our DFT code, PBEsol relaxation (16 atoms, 160 k-points, 5 steps): 18 s on 4 vCPUs (AMD EPYC)"}, {"method": "PBEsol", "program": "VASP 6.6.1", "values": {"volume": 14.05, "a": 9.609, "c": 4.871}, "minus_measured": {"volume": -0.12, "a": -0.011, "c": -0.029}, "volume_above_measured_percent": -0.8, "magnetic_order": "none"}, {"method": "revPBE", "program": "our DFT code", "values": {"volume": 14.55, "a": 9.715, "c": 4.934}, "minus_measured": {"volume": 0.38, "a": 0.095, "c": 0.034}, "volume_above_measured_percent": 2.7, "magnetic_order": "none", "vCPU_hours": 0.13, "longest_run": "Our DFT code, revPBE relaxation (16 atoms, 160 k-points, 5 steps): 15 s on 4 vCPUs (AMD EPYC)"}, {"method": "RPBE", "program": "our DFT code", "values": {"volume": 14.6, "a": 9.726, "c": 4.94}, "minus_measured": {"volume": 0.43, "a": 0.106, "c": 0.04}, "volume_above_measured_percent": 3.1, "magnetic_order": "none", "vCPU_hours": 0.13, "longest_run": "Our DFT code, RPBE relaxation (16 atoms, 160 k-points, 5 steps): 20 s on 4 vCPUs (AMD EPYC)"}], "GGAs with dispersion forces": [{"method": "BEEF-vdW", "program": "VASP 6.6.1", "values": {"volume": 14.42, "a": 9.689, "c": 4.917}, "minus_measured": {"volume": 0.25, "a": 0.069, "c": 0.017}, "volume_above_measured_percent": 1.8, "magnetic_order": "none"}, {"method": "optB86b-vdW", "program": "VASP 6.6.1", "values": {"volume": 14.28, "a": 9.658, "c": 4.899}, "minus_measured": {"volume": 0.11, "a": 0.038, "c": -0.001}, "volume_above_measured_percent": 0.8, "magnetic_order": "none"}, {"method": "optB88-vdW", "program": "VASP 6.6.1", "values": {"volume": 14.5, "a": 9.705, "c": 4.926}, "minus_measured": {"volume": 0.33, "a": 0.085, "c": 0.026}, "volume_above_measured_percent": 2.3, "magnetic_order": "none"}, {"method": "PBE+D3", "program": "our DFT code", "values": {"volume": 13.98, "a": 9.59, "c": 4.863}, "minus_measured": {"volume": -0.19, "a": -0.03, "c": -0.037}, "volume_above_measured_percent": -1.4, "magnetic_order": "none", "vCPU_hours": 0.17, "longest_run": "Our DFT code, PBE+D3 relaxation (16 atoms, 160 k-points, 5 steps): 16 s on 4 vCPUs (AMD EPYC)"}, {"method": "rev-vdW-DF2", "program": "VASP 6.6.1", "values": {"volume": 14.29, "a": 9.661, "c": 4.901}, "minus_measured": {"volume": 0.12, "a": 0.041, "c": 0.001}, "volume_above_measured_percent": 0.9, "magnetic_order": "none"}, {"method": "revPBE+D3", "program": "our DFT code", "values": {"volume": 13.72, "a": 9.539, "c": 4.826}, "minus_measured": {"volume": -0.45, "a": -0.081, "c": -0.074}, "volume_above_measured_percent": -3.2, "magnetic_order": "none", "vCPU_hours": 0.14, "longest_run": "Our DFT code, revPBE+D3 relaxation (16 atoms, 160 k-points, 5 steps): 17 s on 4 vCPUs (AMD EPYC)"}, {"method": "rVV10", "program": "VASP 6.6.1", "values": {"volume": 14.66, "a": 9.737, "c": 4.95}, "minus_measured": {"volume": 0.49, "a": 0.117, "c": 0.05}, "volume_above_measured_percent": 3.5, "magnetic_order": "none"}, {"method": "vdW-DF-cx", "program": "VASP 6.6.1", "values": {"volume": 14.15, "a": 9.632, "c": 4.881}, "minus_measured": {"volume": -0.02, "a": 0.012, "c": -0.019}, "volume_above_measured_percent": -0.1, "magnetic_order": "none"}, {"method": "vdW-DF2", "program": "VASP 6.6.1", "values": {"volume": 15.25, "a": 9.852, "c": 5.028}, "minus_measured": {"volume": 1.08, "a": 0.232, "c": 0.128}, "volume_above_measured_percent": 7.6, "magnetic_order": "none"}, {"method": "vdW-DF3-opt2", "program": "VASP 6.6.1", "values": {"volume": 14.26, "a": 9.653, "c": 4.896}, "minus_measured": {"volume": 0.09, "a": 0.033, "c": -0.004}, "volume_above_measured_percent": 0.6, "magnetic_order": "none"}], "meta-GGAs": [{"method": "LAK", "program": "VASP 6.6.1", "values": {"volume": 14.58, "a": 9.717, "c": 4.94}, "minus_measured": {"volume": 0.41, "a": 0.097, "c": 0.04}, "volume_above_measured_percent": 2.9, "magnetic_order": "none"}, {"method": "MS2", "program": "VASP 6.6.1", "values": {"volume": 14.13, "a": 9.623, "c": 4.882}, "minus_measured": {"volume": -0.04, "a": 0.003, "c": -0.018}, "volume_above_measured_percent": -0.3, "magnetic_order": "none"}, {"method": "OFR2", "program": "VASP 6.6.1", "values": {"volume": 14.09, "a": 9.616, "c": 4.876}, "minus_measured": {"volume": -0.08, "a": -0.004, "c": -0.024}, "volume_above_measured_percent": -0.6, "magnetic_order": "none"}, {"method": "revTPSS", "program": "VASP 6.6.1", "values": {"volume": 14.09, "a": 9.618, "c": 4.873}, "minus_measured": {"volume": -0.08, "a": -0.002, "c": -0.027}, "volume_above_measured_percent": -0.6, "magnetic_order": "none"}, {"method": "r²SCAN", "program": "our DFT code", "values": {"volume": 14.22, "a": 9.64, "c": 4.895}, "minus_measured": {"volume": 0.05, "a": 0.02, "c": -0.005}, "volume_above_measured_percent": 0.3, "magnetic_order": "none", "vCPU_hours": 0.35, "longest_run": "Our DFT code, r²SCAN single point (32 atoms, 80 k-points, spin-polarised, light settings): 32 s on 4 vCPUs (AMD EPYC 9R45)"}, {"method": "r²SCAN", "program": "VASP 6.6.1", "values": {"volume": 14.22, "a": 9.642, "c": 4.894}, "minus_measured": {"volume": 0.05, "a": 0.022, "c": -0.006}, "volume_above_measured_percent": 0.3, "magnetic_order": "none"}, {"method": "r²SCAN", "program": "ABINIT 10.8.3", "values": {"volume": 14.26, "a": 9.651, "c": 4.899}, "minus_measured": {"volume": 0.09, "a": 0.031, "c": -0.001}, "volume_above_measured_percent": 0.6, "magnetic_order": "none"}, {"method": "r²SCAN+D3", "program": "our DFT code", "values": {"volume": 14.02, "a": 9.6, "c": 4.87}, "minus_measured": {"volume": -0.15, "a": -0.02, "c": -0.03}, "volume_above_measured_percent": -1.0, "magnetic_order": "none", "vCPU_hours": 0.18, "longest_run": "Our DFT code, r²SCAN+D3 single point (16 atoms, 160 k-points, spin-polarised, light settings): 12 s on 4 vCPUs (AMD EPYC)"}, {"method": "r²SCAN+D4", "program": "our DFT code", "values": {"volume": 14.11, "a": 9.618, "c": 4.881}, "minus_measured": {"volume": -0.06, "a": -0.002, "c": -0.019}, "volume_above_measured_percent": -0.4, "magnetic_order": "none", "vCPU_hours": 0.44, "longest_run": "Our DFT code, r²SCAN+D4 single point (32 atoms, 80 k-points, spin-polarised, light settings): 20 s on 16 vCPUs (AMD EPYC)"}, {"method": "r²SCAN+rVV10", "program": "our DFT code", "values": {"volume": 14.14, "a": 9.624, "c": 4.884}, "minus_measured": {"volume": -0.03, "a": 0.004, "c": -0.016}, "volume_above_measured_percent": -0.2, "magnetic_order": "none", "vCPU_hours": 0.68, "longest_run": "Our DFT code, r²SCAN+rVV10 single point with band energies (16 atoms, 192 k-points, bands at 129 k-points): 22 s on 16 vCPUs (Intel Xeon)"}, {"method": "r²SCAN-L", "program": "VASP 6.6.1", "values": {"volume": 14.31, "a": 9.662, "c": 4.905}, "minus_measured": {"volume": 0.14, "a": 0.042, "c": 0.005}, "volume_above_measured_percent": 1.0, "magnetic_order": "none"}, {"method": "SCAN", "program": "VASP 6.6.1", "values": {"volume": 14.11, "a": 9.609, "c": 4.891}, "minus_measured": {"volume": -0.06, "a": -0.011, "c": -0.009}, "volume_above_measured_percent": -0.4, "magnetic_order": "none"}], "hybrid functionals": [{"method": "B3LYP", "program": "our DFT code", "values": {"volume": 14.53, "a": 9.704, "c": 4.938}, "minus_measured": {"volume": 0.36, "a": 0.084, "c": 0.038}, "volume_above_measured_percent": 2.5, "magnetic_order": "none", "vCPU_hours": 4.5, "longest_run": "Our DFT code, B3LYP relaxation (16 atoms, 81 k-points, 5 steps): 6.1 min on 16 vCPUs (AMD EPYC)"}, {"method": "HSE06", "program": "our DFT code", "values": {"volume": 14.02, "a": 9.604, "c": 4.865}, "minus_measured": {"volume": -0.15, "a": -0.016, "c": -0.035}, "volume_above_measured_percent": -1.0, "magnetic_order": "none", "vCPU_hours": 3.0, "longest_run": "Our DFT code, HSE06 relaxation (16 atoms, 81 k-points, 5 steps): 3.4 min on 16 vCPUs (AMD EPYC)"}, {"method": "HSE06", "program": "VASP 6.6.1", "values": {"volume": 14.02, "a": 9.626, "c": 4.843}, "minus_measured": {"volume": -0.15, "a": 0.006, "c": -0.057}, "volume_above_measured_percent": -1.0, "magnetic_order": "ferromagnetic, too faint to trust"}, {"method": "HSE06+D3", "program": "our DFT code", "values": {"volume": 13.51, "a": 9.494, "c": 4.796}, "minus_measured": {"volume": -0.66, "a": -0.126, "c": -0.104}, "volume_above_measured_percent": -4.7, "magnetic_order": "none", "vCPU_hours": 3.0, "longest_run": "Our DFT code, HSE06+D3 relaxation (16 atoms, 81 k-points, 5 steps): 3.3 min on 16 vCPUs (AMD EPYC)"}, {"method": "HSEsol", "program": "our DFT code", "values": {"volume": 13.81, "a": 9.558, "c": 4.836}, "minus_measured": {"volume": -0.36, "a": -0.062, "c": -0.064}, "volume_above_measured_percent": -2.6, "magnetic_order": "none", "vCPU_hours": 6.3, "longest_run": "Our DFT code, HSEsol relaxation (16 atoms, 81 k-points, 5 steps): 10 min on 16 vCPUs (Intel Xeon)"}, {"method": "PBE0", "program": "our DFT code", "values": {"volume": 14.02, "a": 9.597, "c": 4.872}, "minus_measured": {"volume": -0.15, "a": -0.023, "c": -0.028}, "volume_above_measured_percent": -1.1, "magnetic_order": "none", "vCPU_hours": 3.8, "longest_run": "Our DFT code, PBE0 single point (16 atoms, 81 k-points, spin-polarised): 5.3 min on 16 vCPUs (AMD EPYC)"}, {"method": "r²SCAN0", "program": "our DFT code", "values": {"volume": 13.97, "a": 9.593, "c": 4.857}, "minus_measured": {"volume": -0.2, "a": -0.027, "c": -0.043}, "volume_above_measured_percent": -1.4, "magnetic_order": "ferromagnetic", "vCPU_hours": 16, "longest_run": "Our DFT code, r²SCAN0 single point (16 atoms, 81 k-points, spin-polarised): 25 min on 16 vCPUs (AMD EPYC)"}, {"method": "r²SCANh", "program": "our DFT code", "values": {"volume": 14.09, "a": 9.623, "c": 4.868}, "minus_measured": {"volume": -0.08, "a": 0.003, "c": -0.032}, "volume_above_measured_percent": -0.6, "magnetic_order": "none", "vCPU_hours": 3.4, "longest_run": "Our DFT code, r²SCANh relaxation (16 atoms, 81 k-points, 6 steps): 5.0 min on 16 vCPUs (AMD EPYC)"}]}, "without_a_value": [{"methods": ["PBE+U in our DFT code"], "why": "Our set-up doesn't run it: PBE+U's Hubbard U and elements' energies were fitted to oxides, and don't hold in an alloy."}]}